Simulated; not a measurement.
{"formula": "Fe4O5", "space_group": "Cmcm", "property": "cell", "units": {"volume": "Å³ per atom", "a": "Å", "b": "Å", "c": "Å"}, "notes": ["The measured volume is a single paper's, mostly at room temperature, and other papers' can differ from it by 1 or 2%.", "A calculated cell leaves out zero-point and thermal expansion, unless its method names them.", "The starting structure is a measured one from the Crystallography Open Database, with 18 atoms in the primitive cell.", "The ground states with a U are in r²SCAN+U (U = 2.5 eV on Fe) and PBE+U (U = 3.5 eV on Fe).", "Each ground state has the lowest of a few collinear magnetic orders, which needn't be the real crystal's.", "A method without structure_from relaxed the crystal itself. Its time sums all of its runs on this crystal, with any search of magnetic orders. A method with structure_from starts from that ground state, whose runs its time leaves out, and so does one with relaxed_again_from, which then relaxes the crystal by its own method. Runs on elements and free atoms, which many crystals share, are mostly left out too. Machines differ, so like runs' times can differ severalfold. K-points are counted before symmetry."], "notes_on_several_methods": [{"methods": ["LDA", "AM05", "BLYP", "PBE", "PBEsol", "revPBE", "RPBE", "BEEF-vdW", "optB86b-vdW", "optB88-vdW", "PBE+D3", "rev-vdW-DF2", "revPBE+D3", "rVV10", "vdW-DF-cx", "vdW-DF2", "vdW-DF3-opt2", "LAK", "MS2", "revTPSS", "r²SCAN", "r²SCAN+D3", "r²SCAN+D4", "r²SCAN+rVV10"], "note": "The ground state's runs didn't search the filling of the open d or f shell, so a state of lower energy, perhaps with a gap, may have been missed."}], "measured": [{"quantity": "volume", "value": 9.94, "conditions": "at an unlisted temperature", "source": "Guignard and Crichton, Mineralogical Magazine 78, 361, 2014; COD 9017651"}, {"quantity": "a", "value": 2.896, "conditions": "at an unlisted temperature", "source": "Guignard and Crichton, Mineralogical Magazine 78, 361, 2014; COD 9017651"}, {"quantity": "b", "value": 9.822, "conditions": "at an unlisted temperature", "source": "Guignard and Crichton, Mineralogical Magazine 78, 361, 2014; COD 9017651"}, {"quantity": "c", "value": 12.581, "conditions": "at an unlisted temperature", "source": "Guignard and Crichton, Mineralogical Magazine 78, 361, 2014; COD 9017651"}], "calculated": {"the local density approximation": [{"method": "LDA", "program": "our DFT code", "values": {"volume": 8.7, "a": 2.66, "b": 9.518, "c": 12.367}, "minus_measured": {"volume": -1.24, "a": -0.236, "b": -0.304, "c": -0.214}, "volume_above_measured_percent": -12.5, "magnetic_order": "antiferromagnetic, undecided", "vCPU_hours": 7.9, "longest_run": "Our DFT code, LDA single point (36 atoms, 80 k-points, spin-polarised, light settings): 3.0 min on 16 vCPUs (AMD EPYC)"}], "GGAs": [{"method": "AM05", "program": "VASP 6.6.1", "values": {"volume": 9.46}, "minus_measured": {"volume": -0.48}, "volume_above_measured_percent": -4.9, "magnetic_order": "antiferromagnetic"}, {"method": "BLYP", "program": "our DFT code", "values": {"volume": 10.28}, "minus_measured": {"volume": 0.34}, "volume_above_measured_percent": 3.4, "magnetic_order": "antiferromagnetic", "vCPU_hours": 7.2, "longest_run": "Our DFT code, BLYP relaxation (18 atoms, 216 k-points, spin-polarised, 11 steps): 1.7 min on 16 vCPUs (Intel Xeon)"}, {"method": "PBE", "program": "our DFT code", "values": {"volume": 9.91}, "minus_measured": {"volume": -0.03}, "volume_above_measured_percent": -0.3, "magnetic_order": "antiferromagnetic", "vCPU_hours": 5.7, "longest_run": "Our DFT code, PBE relaxation (36 atoms, 112 k-points, spin-polarised, 7 steps): 71 s on 16 vCPUs (AMD EPYC)"}, {"method": "PBEsol", "program": "our DFT code", "values": {"volume": 9.44}, "minus_measured": {"volume": -0.5}, "volume_above_measured_percent": -5.0, "magnetic_order": "antiferromagnetic", "vCPU_hours": 4.6, "longest_run": "Our DFT code, PBEsol relaxation (18 atoms, 324 k-points, spin-polarised, 7 steps): 1.8 min on 16 vCPUs (AMD EPYC)"}, {"method": "revPBE", "program": "our DFT code", "values": {"volume": 10.16}, "minus_measured": {"volume": 0.22}, "volume_above_measured_percent": 2.2, "magnetic_order": "antiferromagnetic, undecided", "vCPU_hours": 5.9, "longest_run": "Our DFT code, revPBE relaxation (18 atoms, 216 k-points, spin-polarised, 8 steps): 1.8 min on 16 vCPUs (Intel Xeon)"}, {"method": "RPBE", "program": "our DFT code", "values": {"volume": 10.25}, "minus_measured": {"volume": 0.31}, "volume_above_measured_percent": 3.1, "magnetic_order": "antiferromagnetic, undecided", "vCPU_hours": 5.9, "longest_run": "Our DFT code, RPBE relaxation (36 atoms, 108 k-points, spin-polarised, 7 steps): 2.7 min on 16 vCPUs (AMD EPYC)"}, {"method": "PBEsol, at 300 K with vibrations, on the crystal relaxed again in that", "program": "Our DFT code; the learned potential PET-OMat; the learned potential PET-MAD", "relaxed_again_from": "r²SCAN+U", "calculation": "quasi-harmonic phonons", "magnetic_order_of_its_ground_state": "antiferromagnetic", "values": {"volume": 9.6}, "details": {"volume": "and 9.48 without them"}, "minus_measured": {"volume": -0.34}, "vCPU_hours": 884, "longest_run": "Our DFT code, PBEsol single point (72 atoms, 60 k-points, spin-polarised): 42 min on 16 vCPUs (Intel Xeon)"}], "GGAs with dispersion forces": [{"method": "BEEF-vdW", "program": "VASP 6.6.1", "values": {"volume": 10.13}, "minus_measured": {"volume": 0.19}, "volume_above_measured_percent": 1.9, "magnetic_order": "antiferromagnetic, undecided"}, {"method": "optB86b-vdW", "program": "VASP 6.6.1", "values": {"volume": 9.68, "a": 2.804, "b": 9.879, "c": 12.582}, "minus_measured": {"volume": -0.26, "a": -0.092, "b": 0.057, "c": 0.001}, "volume_above_measured_percent": -2.6, "magnetic_order": "ferrimagnetic, undecided"}, {"method": "optB88-vdW", "program": "VASP 6.6.1", "values": {"volume": 9.79}, "minus_measured": {"volume": -0.15}, "volume_above_measured_percent": -1.5, "magnetic_order": "antiferromagnetic"}, {"method": "PBE+D3", "program": "our DFT code", "caution": "Some of these results are doubtful; see the notes after them.", "values": {"volume": 9.98}, "minus_measured": {"volume": 0.04}, "volume_above_measured_percent": 0.4, "magnetic_order": "antiferromagnetic", "vCPU_hours": 4.5, "longest_run": "Our DFT code, PBE+D3 single point with band energies (18 atoms, 480 k-points, bands at 341 k-points, spin-polarised): 1.8 min on 16 vCPUs (AMD EPYC)", "notes_on_the_results": {"notes": ["D3's coefficients change steeply with this crystal's size, which may have given it a false cell, energy, modulus or magnetic order."]}}, {"method": "rev-vdW-DF2", "program": "VASP 6.6.1", "values": {"volume": 9.7, "a": 2.805, "b": 9.886, "c": 12.596}, "minus_measured": {"volume": -0.24, "a": -0.091, "b": 0.064, "c": 0.015}, "volume_above_measured_percent": -2.4, "magnetic_order": "ferrimagnetic, undecided"}, {"method": "revPBE+D3", "program": "our DFT code", "caution": "Some of these results are doubtful; see the notes after them.", "values": {"volume": 10.02}, "minus_measured": {"volume": 0.08}, "volume_above_measured_percent": 0.8, "magnetic_order": "antiferromagnetic", "vCPU_hours": 4.9, "longest_run": "Our DFT code, revPBE+D3 single point (18 atoms, 120 k-points, spin-polarised, light settings): 70 s on 4 vCPUs (Intel Xeon)", "notes_on_the_results": {"notes": ["D3's coefficients change steeply with this crystal's size, which may have given it a false cell, energy, modulus or magnetic order."]}}, {"method": "rVV10", "program": "VASP 6.6.1", "values": {"volume": 10.03}, "minus_measured": {"volume": 0.09}, "volume_above_measured_percent": 0.9, "magnetic_order": "antiferromagnetic"}, {"method": "vdW-DF-cx", "program": "VASP 6.6.1", "values": {"volume": 9.55}, "minus_measured": {"volume": -0.39}, "volume_above_measured_percent": -3.9, "magnetic_order": "antiferromagnetic"}, {"method": "vdW-DF2", "program": "VASP 6.6.1", "values": {"volume": 10.53}, "minus_measured": {"volume": 0.59}, "volume_above_measured_percent": 5.9, "magnetic_order": "antiferromagnetic"}, {"method": "vdW-DF3-opt2", "program": "VASP 6.6.1", "values": {"volume": 9.62, "a": 2.75, "b": 9.985, "c": 12.618}, "minus_measured": {"volume": -0.32, "a": -0.146, "b": 0.163, "c": 0.037}, "volume_above_measured_percent": -3.2, "magnetic_order": "ferrimagnetic"}], "meta-GGAs": [{"method": "LAK", "program": "VASP 6.6.1", "values": {"volume": 10.09, "a": 2.873, "b": 9.938, "c": 12.722}, "minus_measured": {"volume": 0.15, "a": -0.023, "b": 0.116, "c": 0.141}, "volume_above_measured_percent": 1.5, "magnetic_order": "ferrimagnetic, undecided"}, {"method": "revTPSS", "program": "VASP 6.6.1", "values": {"volume": 9.72, "a": 2.818, "b": 9.894, "c": 12.544}, "minus_measured": {"volume": -0.22, "a": -0.078, "b": 0.072, "c": -0.037}, "volume_above_measured_percent": -2.3, "magnetic_order": "ferrimagnetic, undecided"}, {"method": "r²SCAN", "program": "our DFT code", "values": {"volume": 9.76, "a": 2.836, "b": 9.856, "c": 12.572}, "minus_measured": {"volume": -0.18, "a": -0.06, "b": 0.034, "c": -0.009}, "volume_above_measured_percent": -1.8, "magnetic_order": "ferrimagnetic, undecided", "vCPU_hours": 4.9, "H100_GPU_hours": 0.008, "longest_run": "Our DFT code, r²SCAN single point (36 atoms, 288 k-points, spin-polarised): 14 min on 4 vCPUs (AMD EPYC 7R43)"}, {"method": "r²SCAN", "program": "VASP 6.6.1", "values": {"volume": 9.76, "a": 2.838, "b": 9.853, "c": 12.561}, "minus_measured": {"volume": -0.18, "a": -0.058, "b": 0.031, "c": -0.02}, "volume_above_measured_percent": -1.9, "magnetic_order": "ferrimagnetic, undecided"}, {"method": "r²SCAN+D3", "program": "our DFT code", "values": {"volume": 9.69, "a": 2.83, "b": 9.837, "c": 12.533}, "minus_measured": {"volume": -0.25, "a": -0.066, "b": 0.015, "c": -0.048}, "volume_above_measured_percent": -2.5, "magnetic_order": "ferrimagnetic, undecided", "vCPU_hours": 7.4, "longest_run": "Our DFT code, r²SCAN+D3 single point (18 atoms, 576 k-points, spin-polarised): 2.3 min on 16 vCPUs (Intel Xeon)"}, {"method": "r²SCAN+D4", "program": "our DFT code", "values": {"volume": 9.84}, "minus_measured": {"volume": -0.1}, "volume_above_measured_percent": -1.0, "magnetic_order": "antiferromagnetic, undecided", "vCPU_hours": 7.9, "longest_run": "Our DFT code, r²SCAN+D4 single point with band energies (36 atoms, 288 k-points, bands at 147 k-points, spin-polarised): 3.2 min on 16 vCPUs (AMD EPYC)"}, {"method": "r²SCAN+rVV10", "program": "our DFT code", "values": {"volume": 9.66}, "minus_measured": {"volume": -0.28}, "volume_above_measured_percent": -2.8, "magnetic_order": "antiferromagnetic, undecided", "vCPU_hours": 7.3, "longest_run": "Our DFT code, r²SCAN+rVV10 single point with band energies (18 atoms, 576 k-points, bands at 341 k-points, spin-polarised): 2.8 min on 16 vCPUs (Intel Xeon)"}], "functionals with a Hubbard U": [{"method": "PBE+U", "program": "our DFT code", "values": {"volume": 10.4, "a": 2.913, "b": 10.079, "c": 12.755}, "minus_measured": {"volume": 0.46, "a": 0.017, "b": 0.257, "c": 0.174}, "volume_above_measured_percent": 4.6, "magnetic_order": "antiferromagnetic", "vCPU_hours": 13, "longest_run": "Our DFT code, PBE+U search for the lowest filling of the orbitals (18 atoms, 20 k-points, spin-polarised, light settings): 20 min on 4 vCPUs (Intel Xeon)"}, {"method": "r²SCAN+U", "program": "our DFT code", "values": {"volume": 10.04, "a": 2.885, "b": 9.946, "c": 12.593}, "minus_measured": {"volume": 0.1, "a": -0.011, "b": 0.124, "c": 0.012}, "volume_above_measured_percent": 1.0, "magnetic_order": "antiferromagnetic", "vCPU_hours": 9.1, "H100_GPU_hours": 0.011, "longest_run": "Our DFT code, r²SCAN+U relaxation (18 atoms, 216 k-points, spin-polarised, 7 steps): 11 min on 4 vCPUs (AMD EPYC 7R13)"}, {"method": "r²SCAN+U, at 300 K with vibrations", "program": "Our DFT code; the learned potential PET-OMat", "structure_from": "r²SCAN+U", "calculation": "quasi-harmonic phonons", "magnetic_order_of_its_ground_state": "antiferromagnetic", "notes": ["Learned potentials only chose its wavevectors and screened its stability."], "values": {"volume": 10.15}, "details": {"volume": "and 10.04 without them"}, "minus_measured": {"volume": 0.21}, "vCPU_hours": 122, "longest_run": "Our DFT code, r²SCAN+U single point (72 atoms, 96 k-points, spin-polarised): 23 min on 16 vCPUs (Intel Xeon)"}], "hybrid functionals": [{"method": "B3LYP", "program": "our DFT code", "values": {"volume": 10.14, "a": 2.883, "b": 9.923, "c": 12.762}, "minus_measured": {"volume": 0.2, "a": -0.013, "b": 0.101, "c": 0.181}, "volume_above_measured_percent": 2.0, "magnetic_order": "ferrimagnetic, undecided", "vCPU_hours": 89, "H100_GPU_hours": 0.027, "longest_run": "Our DFT code, B3LYP relaxation (18 atoms, 96 k-points, spin-polarised, 8 steps): 82 min on 16 vCPUs (Intel Xeon)"}, {"method": "HSE06", "program": "our DFT code", "values": {"volume": 9.89, "a": 2.865, "b": 9.88, "c": 12.58}, "minus_measured": {"volume": -0.05, "a": -0.031, "b": 0.058, "c": -0.001}, "volume_above_measured_percent": -0.5, "magnetic_order": "ferrimagnetic, undecided", "vCPU_hours": 111, "H100_GPU_hours": 0.027, "longest_run": "Our DFT code, HSE06 relaxation (18 atoms, 96 k-points, spin-polarised, 12 steps): 2.7 h on 16 vCPUs (AMD EPYC)"}, {"method": "HSE06+D3", "program": "our DFT code", "caution": "Some of these results are doubtful; see the notes after them.", "values": {"volume": 9.7, "a": 2.849, "b": 9.826, "c": 12.476}, "minus_measured": {"volume": -0.24, "a": -0.047, "b": 0.004, "c": -0.105}, "volume_above_measured_percent": -2.4, "magnetic_order": "antiferromagnetic, undecided", "vCPU_hours": 140, "longest_run": "Our DFT code, HSE06+D3 relaxation (18 atoms, 96 k-points, spin-polarised, 11 steps): 4.3 h on 16 vCPUs (Intel Xeon)", "notes_on_the_results": {"notes": ["D3's coefficients change steeply with this crystal's size, which may have given it a false cell, energy, modulus or magnetic order."]}}, {"method": "HSEsol", "program": "our DFT code", "values": {"volume": 9.57, "a": 2.831, "b": 9.766, "c": 12.462}, "minus_measured": {"volume": -0.37, "a": -0.065, "b": -0.056, "c": -0.119}, "volume_above_measured_percent": -3.7, "magnetic_order": "ferrimagnetic, undecided", "vCPU_hours": 66, "H100_GPU_hours": 0.027, "longest_run": "Our DFT code, HSEsol relaxation (18 atoms, 96 k-points, spin-polarised, 6 steps): 52 min on 16 vCPUs (AMD EPYC)"}, {"method": "PBE0", "program": "our DFT code", "values": {"volume": 9.88, "a": 2.863, "b": 9.851, "c": 12.615}, "minus_measured": {"volume": -0.06, "a": -0.033, "b": 0.029, "c": 0.034}, "volume_above_measured_percent": -0.6, "magnetic_order": "ferrimagnetic, undecided", "vCPU_hours": 72, "H100_GPU_hours": 0.027, "longest_run": "Our DFT code, PBE0 relaxation (18 atoms, 96 k-points, spin-polarised, 10 steps): 64 min on 16 vCPUs (AMD EPYC)"}, {"method": "r²SCAN0", "program": "our DFT code", "values": {"volume": 9.79, "a": 2.858, "b": 9.851, "c": 12.514}, "minus_measured": {"volume": -0.15, "a": -0.038, "b": 0.029, "c": -0.067}, "volume_above_measured_percent": -1.6, "magnetic_order": "ferrimagnetic, undecided", "vCPU_hours": 101, "H100_GPU_hours": 0.027, "longest_run": "Our DFT code, r²SCAN0 relaxation (18 atoms, 96 k-points, spin-polarised, 11 steps): 1.9 h on 16 vCPUs (Intel Xeon)"}, {"method": "r²SCANh", "program": "our DFT code", "values": {"volume": 9.75, "a": 2.847, "b": 9.824, "c": 12.553}, "minus_measured": {"volume": -0.19, "a": -0.049, "b": 0.002, "c": -0.028}, "volume_above_measured_percent": -1.9, "magnetic_order": "ferrimagnetic, undecided", "vCPU_hours": 79, "H100_GPU_hours": 0.027, "longest_run": "Our DFT code, r²SCANh relaxation (18 atoms, 96 k-points, spin-polarised, 10 steps): 1.7 h on 16 vCPUs (Intel Xeon)"}]}, "without_a_value": [{"methods": ["SCAN in VASP"], "why": "Our set-up doesn't run it."}, {"methods": ["OFR2 in VASP"], "why": "Our set-up doesn't run it."}, {"methods": ["AFQMC on the volume"], "why": "Our set-up doesn't run it: As it's set up here, AFQMC walks closed shells at one k-point, so it takes only an insulator without moments, and this crystal isn't one."}], "notes_on_the_results": {"notes_on_several_methods": [{"methods": ["AM05", "BLYP", "PBE", "PBEsol", "revPBE", "RPBE", "BEEF-vdW", "optB88-vdW", "PBE+D3", "revPBE+D3", "rVV10", "vdW-DF-cx", "vdW-DF2", "r²SCAN+D4", "r²SCAN+rVV10"], "note": "Its relaxed structure has space group Cmc2_1."}]}}